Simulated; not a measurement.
{"formula": "CsCdInTe3", "space_group": "C2/c", "property": "cell", "units": {"volume": "Å³ per atom", "a": "Å", "b": "Å", "c": "Å", "β": "degrees"}, "notes": ["The measured volume is a single paper's, mostly at room temperature, and other papers' can differ from it by 1 or 2%.", "A calculated cell leaves out zero-point and thermal expansion, unless its method names them.", "The starting structure is a measured one from the Crystallography Open Database, with 48 atoms in the primitive cell.", "The measured cell has been carried to the calculated one's setting, which needn't be its paper's.", "A method without structure_from relaxed the crystal itself. Its time sums all of its runs on this crystal, with any search of magnetic orders. A method with structure_from starts from that ground state, whose runs its time leaves out, and so does one with relaxed_again_from, which then relaxes the crystal by its own method. Runs on elements and free atoms, which many crystals share, are mostly left out too. Machines differ, so like runs' times can differ severalfold. K-points are counted before symmetry."], "caution": "Some of these results are doubtful; see the notes after them.", "measured": [{"quantity": "volume", "value": 39.58, "conditions": "at an unlisted temperature", "source": "Li et al., Chemistry of Materials, 2013; COD 4001777"}, {"quantity": "a", "value": 12.523, "conditions": "at an unlisted temperature", "source": "Li et al., Chemistry of Materials, 2013; COD 4001777"}, {"quantity": "b", "value": 12.517, "conditions": "at an unlisted temperature", "source": "Li et al., Chemistry of Materials, 2013; COD 4001777"}, {"quantity": "c", "value": 24.441, "conditions": "at an unlisted temperature", "source": "Li et al., Chemistry of Materials, 2013; COD 4001777"}, {"quantity": "β", "value": 97.38, "conditions": "at an unlisted temperature", "source": "Li et al., Chemistry of Materials, 2013; COD 4001777"}], "calculated": {"the local density approximation": [{"method": "LDA", "program": "our DFT code", "caution": "Some of these results are doubtful; see the notes after them.", "values": {"volume": 37.75, "a": 12.392, "b": 12.392, "c": 23.734, "β": 96.14}, "minus_measured": {"volume": -1.83, "a": -0.131, "b": -0.125, "c": -0.707, "β": -1.24}, "volume_above_measured_percent": -4.6, "vCPU_hours": 1.3, "longest_run": "Our DFT code, LDA single point with band energies (48 atoms, 9 k-points, bands at 26 k-points): 99 s on 16 vCPUs (Intel Xeon)"}], "GGAs": [{"method": "AM05", "program": "VASP 6.6.1", "values": {"volume": 40.92, "a": 12.684, "b": 12.686, "c": 24.62, "β": 97.41}, "minus_measured": {"volume": 1.34, "a": 0.161, "b": 0.169, "c": 0.179, "β": 0.03}, "volume_above_measured_percent": 3.4}, {"method": "BLYP", "program": "our DFT code", "values": {"volume": 46.04, "a": 13.243, "b": 13.242, "c": 25.419, "β": 97.48}, "minus_measured": {"volume": 6.46, "a": 0.72, "b": 0.725, "c": 0.978, "β": 0.1}, "volume_above_measured_percent": 16.3, "vCPU_hours": 1.2, "longest_run": "Our DFT code, BLYP single point with band energies (48 atoms, 15 k-points, bands at 41 k-points): 83 s on 16 vCPUs (Intel Xeon)"}, {"method": "PBE", "program": "VASP 6.6.1", "values": {"volume": 42.52, "a": 12.85, "b": 12.85, "c": 24.929, "β": 97.41}, "minus_measured": {"volume": 2.94, "a": 0.327, "b": 0.333, "c": 0.488, "β": 0.03}, "volume_above_measured_percent": 7.4}, {"method": "PBE", "program": "our DFT code", "values": {"volume": 42.57, "a": 12.865, "b": 12.865, "c": 24.901, "β": 97.42}, "minus_measured": {"volume": 2.99, "a": 0.342, "b": 0.348, "c": 0.46, "β": 0.04}, "volume_above_measured_percent": 7.6, "vCPU_hours": 0.88, "longest_run": "Our DFT code, PBE single point (48 atoms, 9 k-points, spin-polarised): 52 s on 16 vCPUs (Intel Xeon)"}, {"method": "PBEsol", "program": "our DFT code", "values": {"volume": 39.63, "a": 12.553, "b": 12.553, "c": 24.35, "β": 97.42}, "minus_measured": {"volume": 0.05, "a": 0.03, "b": 0.036, "c": -0.091, "β": 0.04}, "volume_above_measured_percent": 0.1, "vCPU_hours": 0.72, "longest_run": "Our DFT code, PBEsol single point with band energies (48 atoms, 9 k-points, bands at 26 k-points): 45 s on 16 vCPUs (Intel Xeon)"}, {"method": "PBEsol", "program": "VASP 6.6.1", "values": {"volume": 39.62, "a": 12.548, "b": 12.547, "c": 24.36, "β": 97.42}, "minus_measured": {"volume": 0.04, "a": 0.025, "b": 0.03, "c": -0.081, "β": 0.04}, "volume_above_measured_percent": 0.1}, {"method": "revPBE", "program": "our DFT code", "values": {"volume": 44.82, "a": 13.079, "b": 13.079, "c": 25.362, "β": 97.41}, "minus_measured": {"volume": 5.24, "a": 0.556, "b": 0.562, "c": 0.921, "β": 0.03}, "volume_above_measured_percent": 13.2, "vCPU_hours": 1.2, "longest_run": "Our DFT code, revPBE relaxation (48 atoms, 9 k-points, 9 steps): 1.7 min on 16 vCPUs (Intel Xeon)"}, {"method": "RPBE", "program": "our DFT code", "values": {"volume": 45.52, "a": 13.148, "b": 13.148, "c": 25.49, "β": 97.41}, "minus_measured": {"volume": 5.94, "a": 0.625, "b": 0.631, "c": 1.049, "β": 0.03}, "volume_above_measured_percent": 15.0, "vCPU_hours": 1.3, "longest_run": "Our DFT code, RPBE relaxation (48 atoms, 9 k-points, 9 steps): 99 s on 16 vCPUs (Intel Xeon)"}], "GGAs with dispersion forces": [{"method": "BEEF-vdW", "program": "VASP 6.6.1", "values": {"volume": 43.61, "a": 12.933, "b": 12.933, "c": 25.239, "β": 97.36}, "minus_measured": {"volume": 4.03, "a": 0.41, "b": 0.416, "c": 0.798, "β": -0.02}, "volume_above_measured_percent": 10.2}, {"method": "optB86b-vdW", "program": "VASP 6.6.1", "values": {"volume": 40.31, "a": 12.595, "b": 12.594, "c": 24.599, "β": 97.38}, "minus_measured": {"volume": 0.73, "a": 0.072, "b": 0.077, "c": 0.158, "β": 0.0}, "volume_above_measured_percent": 1.8}, {"method": "optB88-vdW", "program": "VASP 6.6.1", "values": {"volume": 41.01, "a": 12.682, "b": 12.684, "c": 24.682, "β": 97.4}, "minus_measured": {"volume": 1.43, "a": 0.159, "b": 0.167, "c": 0.241, "β": 0.02}, "volume_above_measured_percent": 3.6}, {"method": "PBE+D3", "program": "our DFT code", "values": {"volume": 40.1, "a": 12.566, "b": 12.566, "c": 24.583, "β": 97.38}, "minus_measured": {"volume": 0.52, "a": 0.043, "b": 0.049, "c": 0.142, "β": 0.0}, "volume_above_measured_percent": 1.3, "vCPU_hours": 1.2, "longest_run": "Our DFT code, PBE+D3 single point (48 atoms, 9 k-points, spin-polarised): 67 s on 16 vCPUs (Intel Xeon)"}, {"method": "rev-vdW-DF2", "program": "VASP 6.6.1", "values": {"volume": 40.56, "a": 12.63, "b": 12.633, "c": 24.61, "β": 97.4}, "minus_measured": {"volume": 0.98, "a": 0.107, "b": 0.116, "c": 0.169, "β": 0.02}, "volume_above_measured_percent": 2.5}, {"method": "revPBE+D3", "program": "our DFT code", "caution": "Some of these results are doubtful; see the notes after them.", "values": {"volume": 39.36, "a": 12.535, "b": 12.534, "c": 24.466, "β": 100.57}, "minus_measured": {"volume": -0.22, "a": 0.012, "b": 0.017, "c": 0.025, "β": 3.19}, "volume_above_measured_percent": -0.5, "vCPU_hours": 1.8, "longest_run": "Our DFT code, revPBE+D3 single point with band energies (48 atoms, 9 k-points, bands at 26 k-points): 1.8 min on 16 vCPUs (Intel Xeon)"}, {"method": "rVV10", "program": "VASP 6.6.1", "values": {"volume": 41.51, "a": 12.737, "b": 12.737, "c": 24.77, "β": 97.41}, "minus_measured": {"volume": 1.93, "a": 0.214, "b": 0.22, "c": 0.329, "β": 0.03}, "volume_above_measured_percent": 4.9}, {"method": "vdW-DF-cx", "program": "VASP 6.6.1", "values": {"volume": 39.82, "a": 12.535, "b": 12.531, "c": 24.539, "β": 97.36}, "minus_measured": {"volume": 0.24, "a": 0.012, "b": 0.014, "c": 0.098, "β": -0.02}, "volume_above_measured_percent": 0.6}, {"method": "vdW-DF2", "program": "VASP 6.6.1", "values": {"volume": 45.2, "a": 13.139, "b": 13.139, "c": 25.347, "β": 97.45}, "minus_measured": {"volume": 5.62, "a": 0.616, "b": 0.622, "c": 0.906, "β": 0.07}, "volume_above_measured_percent": 14.2}, {"method": "vdW-DF3-opt2", "program": "VASP 6.6.1", "values": {"volume": 40.18, "a": 12.592, "b": 12.594, "c": 24.53, "β": 97.41}, "minus_measured": {"volume": 0.6, "a": 0.069, "b": 0.077, "c": 0.089, "β": 0.03}, "volume_above_measured_percent": 1.5}], "meta-GGAs": [{"method": "LAK", "program": "VASP 6.6.1", "values": {"volume": 43.26, "a": 12.958, "b": 12.959, "c": 24.947, "β": 97.54}, "minus_measured": {"volume": 3.68, "a": 0.435, "b": 0.442, "c": 0.506, "β": 0.16}, "volume_above_measured_percent": 9.3}, {"method": "MS2", "program": "VASP 6.6.1", "values": {"volume": 40.74, "a": 12.657, "b": 12.655, "c": 24.625, "β": 97.42}, "minus_measured": {"volume": 1.16, "a": 0.134, "b": 0.138, "c": 0.184, "β": 0.04}, "volume_above_measured_percent": 2.9}, {"method": "r²SCAN", "program": "our DFT code", "values": {"volume": 41.39, "a": 12.731, "b": 12.732, "c": 24.717, "β": 97.39}, "minus_measured": {"volume": 1.81, "a": 0.208, "b": 0.215, "c": 0.276, "β": 0.01}, "volume_above_measured_percent": 4.6, "vCPU_hours": 1.5, "longest_run": "Our DFT code, r²SCAN relaxation (48 atoms, 9 k-points, 6 steps): 1.9 min on 16 vCPUs (Intel Xeon)"}, {"method": "r²SCAN", "program": "VASP 6.6.1", "values": {"volume": 41.35, "a": 12.718, "b": 12.719, "c": 24.747, "β": 97.4}, "minus_measured": {"volume": 1.77, "a": 0.195, "b": 0.202, "c": 0.306, "β": 0.02}, "volume_above_measured_percent": 4.5}, {"method": "r²SCAN", "program": "ABINIT 10.8.3", "values": {"volume": 41.45, "a": 12.728, "b": 12.728, "c": 24.768, "β": 97.37}, "minus_measured": {"volume": 1.87, "a": 0.205, "b": 0.211, "c": 0.327, "β": -0.01}, "volume_above_measured_percent": 4.7}, {"method": "r²SCAN+D3", "program": "our DFT code", "values": {"volume": 40.34, "a": 12.614, "b": 12.614, "c": 24.545, "β": 97.38}, "minus_measured": {"volume": 0.76, "a": 0.091, "b": 0.097, "c": 0.104, "β": 0.0}, "volume_above_measured_percent": 1.9, "vCPU_hours": 1.4, "longest_run": "Our DFT code, r²SCAN+D3 relaxation (48 atoms, 24 k-points, 2 steps): 89 s on 16 vCPUs (Intel Xeon)"}, {"method": "r²SCAN+D4", "program": "our DFT code", "values": {"volume": 40.69, "a": 12.653, "b": 12.653, "c": 24.606, "β": 97.39}, "minus_measured": {"volume": 1.11, "a": 0.13, "b": 0.136, "c": 0.165, "β": 0.01}, "volume_above_measured_percent": 2.8, "vCPU_hours": 1.3, "longest_run": "Our DFT code, r²SCAN+D4 single point with band energies (48 atoms, 9 k-points, bands at 26 k-points): 1.7 min on 16 vCPUs (Intel Xeon)"}, {"method": "r²SCAN+rVV10", "program": "our DFT code", "values": {"volume": 40.14, "a": 12.591, "b": 12.591, "c": 24.51, "β": 97.37}, "minus_measured": {"volume": 0.56, "a": 0.068, "b": 0.074, "c": 0.069, "β": -0.01}, "volume_above_measured_percent": 1.4, "vCPU_hours": 1.5, "longest_run": "Our DFT code, r²SCAN+rVV10 relaxation (48 atoms, 9 k-points, 8 steps): 1.8 min on 16 vCPUs (Intel Xeon)"}, {"method": "SCAN", "program": "VASP 6.6.1", "values": {"volume": 40.89, "a": 12.668, "b": 12.675, "c": 24.652, "β": 97.45}, "minus_measured": {"volume": 1.31, "a": 0.145, "b": 0.158, "c": 0.211, "β": 0.07}, "volume_above_measured_percent": 3.3}], "hybrid functionals": [{"method": "B3LYP", "program": "our DFT code", "values": {"volume": 44.09, "a": 13.019, "b": 13.019, "c": 25.185, "β": 97.43}, "minus_measured": {"volume": 4.51, "a": 0.496, "b": 0.502, "c": 0.744, "β": 0.05}, "volume_above_measured_percent": 11.4, "vCPU_hours": 6.4, "longest_run": "Our DFT code, B3LYP relaxation (48 atoms, 4 k-points, 8 steps): 3.5 min on 32 vCPUs (AMD EPYC)"}, {"method": "HSE06", "program": "our DFT code", "values": {"volume": 41.53, "a": 12.741, "b": 12.741, "c": 24.77, "β": 97.42}, "minus_measured": {"volume": 1.95, "a": 0.218, "b": 0.224, "c": 0.329, "β": 0.04}, "volume_above_measured_percent": 4.9, "vCPU_hours": 5.0, "longest_run": "Our DFT code, HSE06 relaxation (48 atoms, 4 k-points, 5 steps): 3.4 min on 32 vCPUs (AMD EPYC)"}, {"method": "HSE06", "program": "VASP 6.6.1", "values": {"volume": 42.81, "a": 13.494, "b": 13.445, "c": 22.92, "β": 98.75}, "minus_measured": {"volume": 3.23, "a": 0.971, "b": 0.928, "c": -1.521, "β": 1.37}, "volume_above_measured_percent": 8.2}, {"method": "HSE06+D3", "program": "our DFT code", "caution": "Some of these results are doubtful; see the notes after them.", "values": {"volume": 37.98, "a": 12.411, "b": 12.411, "c": 24.064, "β": 100.36}, "minus_measured": {"volume": -1.6, "a": -0.112, "b": -0.106, "c": -0.377, "β": 2.98}, "volume_above_measured_percent": -4.0, "vCPU_hours": 5.7, "longest_run": "Our DFT code, HSE06+D3 relaxation (48 atoms, 4 k-points, 10 steps): 4.4 min on 32 vCPUs (Intel Xeon)"}, {"method": "HSEsol", "program": "our DFT code", "values": {"volume": 39.58, "a": 12.551, "b": 12.551, "c": 24.326, "β": 97.39}, "minus_measured": {"volume": 0.0, "a": 0.028, "b": 0.034, "c": -0.115, "β": 0.01}, "volume_above_measured_percent": 0.0, "vCPU_hours": 56, "longest_run": "Our DFT code, HSEsol relaxation (48 atoms, 4 k-points, 7 steps): 70 min on 32 vCPUs (AMD EPYC)"}, {"method": "PBE0", "program": "our DFT code", "values": {"volume": 41.39, "a": 12.729, "b": 12.729, "c": 24.729, "β": 97.39}, "minus_measured": {"volume": 1.81, "a": 0.206, "b": 0.212, "c": 0.288, "β": 0.01}, "volume_above_measured_percent": 4.6, "vCPU_hours": 6.3, "longest_run": "Our DFT code, PBE0 relaxation (48 atoms, 4 k-points, 6 steps): 4.1 min on 32 vCPUs (Intel Xeon)"}, {"method": "r²SCAN0", "program": "our DFT code", "values": {"volume": 40.77, "a": 12.655, "b": 12.655, "c": 24.642, "β": 97.38}, "minus_measured": {"volume": 1.19, "a": 0.132, "b": 0.138, "c": 0.201, "β": 0.0}, "volume_above_measured_percent": 3.0, "vCPU_hours": 5.7, "longest_run": "Our DFT code, r²SCAN0 relaxation (48 atoms, 4 k-points, 6 steps): 3.2 min on 32 vCPUs (AMD EPYC)"}, {"method": "r²SCANh", "program": "our DFT code", "values": {"volume": 41.12, "a": 12.694, "b": 12.694, "c": 24.702, "β": 97.36}, "minus_measured": {"volume": 1.54, "a": 0.171, "b": 0.177, "c": 0.261, "β": -0.02}, "volume_above_measured_percent": 3.9, "vCPU_hours": 6.3, "longest_run": "Our DFT code, r²SCANh relaxation (48 atoms, 4 k-points, 6 steps): 3.6 min on 32 vCPUs (Intel Xeon)"}]}, "without_a_value": [{"methods": ["revTPSS in VASP"], "why": "It gave no result. It was stopped before it finished."}, {"methods": ["r²SCAN-L in VASP"], "why": "Our set-up doesn't run it."}, {"methods": ["OFR2 in VASP"], "why": "Our set-up doesn't run it."}], "notes_on_the_results": {"notes_on_several_methods": [{"methods": ["LDA", "revPBE+D3", "HSE06 in VASP 6.6.1", "HSE06+D3"], "note": "Its relaxation moved far from the starting structure, so its bonding may differ from the real crystal's."}]}}